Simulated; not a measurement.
{"formula": "NiAl", "space_group": "Pm-3m", "property": "formation and cohesive energy", "units": {"formation energy": "eV per atom", "cohesive energy": "eV per atom"}, "notes": ["A measured enthalpy of formation is usually for about 298 K, and from the elements in their standard states. It includes zero-point motion and the heat that the compound and its elements take up from 0 K, which a calculated formation energy leaves out.", "The measured volume is a single paper's, mostly at room temperature, and other papers' can differ from it by 1 or 2%.", "Where a quantity has two measured values, the differences are from the first that is of the same thing as the calculation.", "The starting structure is a measured one from the Crystallography Open Database, with 2 atoms in the primitive cell.", "A method without structure_from relaxed the crystal itself. Its time sums all of its runs on this crystal, with any search of magnetic orders. A method with structure_from starts from that ground state, whose runs its time leaves out, and so does one with relaxed_again_from, which then relaxes the crystal by its own method. Runs on elements and free atoms, which many crystals share, are mostly left out too. Machines differ, so like runs' times can differ severalfold. K-points are counted before symmetry."], "notes_on_several_methods": [{"methods": ["B3LYP", "HSE06", "HSE06+D3", "HSEsol", "PBE0", "r²SCAN0", "r²SCANh"], "note": "Elemental Ni's magnetic order and energy are in doubt, since its d orbitals have several states. In our tests in HSE06, a ferromagnet of lower symmetry lay 0.05 eV per atom below the cubic one that was compared."}], "measured": [{"quantity": "enthalpy of formation", "value": -0.623, "conditions": "give or take 0.041, by oxide melt solution calorimetry, taken here to be of the form with space group Pm-3m", "source": "Hayun et al., Intermetallics, 2020"}, {"quantity": "enthalpy of formation", "value": -0.687, "conditions": "give or take 0.018, at room temperature, by solution calorimetry, taken here to be of the form with space group Pm-3m", "source": "from the paper “Enthalpy of formation of intermetallic phases from Al–Ni and Al–Ni–Ti systems”"}, {"quantity": "cohesive energy", "value": 4.56, "conditions": "as an enthalpy, which we made from the first enthalpy of formation above and the elements' measured enthalpies of atomisation at 298 K", "source": "for the elements, McBride et al., NASA Glenn Coefficients for Calculating Thermodynamic Properties of Individual Species, 2002; Cox et al., CODATA Key Values for Thermodynamics, 1989", "remark": "Vibrations, and the free atoms' spin–orbit coupling, usually put such a value below the cohesive energy that is calculated without them, most of all with light or with heavy elements."}], "calculated": {"learned potentials": [{"method": "MACE-MPA-0 (a learned potential that was trained on PBE), at its own relaxed structure and not DFT's", "program": "UPET 0.3.1; MACE 0.3.16; ASE 3.30", "values": {"formation energy": -0.659}, "minus_measured": {"formation energy": -0.036}, "vCPU_hours": 0.44, "longest_run": "The learned potentials MACE-MPA-0, PET-MAD, PET-OMat and PET-OMATPES, relaxation in each (24 atoms): 38 s on 4 vCPUs (Intel Xeon)", "time_is_shared_with": ["PET-OMATPES", "PET-OMat"]}, {"method": "PET-OMat (a learned potential that was trained on PBE), at its own relaxed structure and not DFT's", "program": "UPET 0.3.1; MACE 0.3.16; ASE 3.30", "values": {"formation energy": -0.655}, "minus_measured": {"formation energy": -0.032}, "vCPU_hours": 0.44, "longest_run": "The learned potentials MACE-MPA-0, PET-MAD, PET-OMat and PET-OMATPES, relaxation in each (24 atoms): 38 s on 4 vCPUs (Intel Xeon)", "time_is_shared_with": ["PET-OMATPES", "MACE-MPA-0"]}, {"method": "PET-OMATPES (a learned potential that was trained on r²SCAN), at its own relaxed structure and not DFT's", "program": "UPET 0.3.1; MACE 0.3.16; ASE 3.30", "values": {"formation energy": -0.678}, "minus_measured": {"formation energy": -0.055}, "vCPU_hours": 0.44, "longest_run": "The learned potentials MACE-MPA-0, PET-MAD, PET-OMat and PET-OMATPES, relaxation in each (24 atoms): 38 s on 4 vCPUs (Intel Xeon)", "time_is_shared_with": ["PET-OMat", "MACE-MPA-0"]}], "the local density approximation": [{"method": "LDA", "program": "our DFT code", "notes": ["Its PAW files were made for PBE, and in tests two programs' LDA formation energies typically differed by 0.01 eV per atom, and by 0.02 in oxides."], "values": {"formation energy": -0.705}, "minus_measured": {"formation energy": -0.082}, "volume_above_measured_percent": -5.0, "vCPU_hours": 0.016, "longest_run": "Our DFT code, LDA relaxation (2 atoms, 9,826 k-points, 3 steps): 5 s on 4 vCPUs (AMD EPYC)"}], "GGAs": [{"method": "AM05", "program": "VASP 6.6.1", "values": {"formation energy": -0.677}, "minus_measured": {"formation energy": -0.054}, "volume_above_measured_percent": -1.9}, {"method": "BLYP", "program": "our DFT code", "values": {"formation energy": -0.64}, "minus_measured": {"formation energy": -0.017}, "volume_above_measured_percent": 4.3, "vCPU_hours": 0.017, "longest_run": "Our DFT code, BLYP relaxation (2 atoms, 8,788 k-points, 4 steps): 5 s on 4 vCPUs (AMD EPYC)"}, {"method": "PBE", "program": "VASP 6.6.1", "values": {"formation energy": -0.657}, "minus_measured": {"formation energy": -0.034}, "volume_above_measured_percent": 1.3}, {"method": "PBE", "program": "our DFT code", "values": {"formation energy": -0.654}, "minus_measured": {"formation energy": -0.031}, "volume_above_measured_percent": 1.2, "vCPU_hours": 0.024, "longest_run": "Our DFT code, PBE relaxation (2 atoms, 8,788 k-points, 4 steps): 8 s on 4 vCPUs (AMD EPYC)"}, {"method": "PBEsol", "program": "our DFT code", "values": {"formation energy": -0.671}, "minus_measured": {"formation energy": -0.048}, "volume_above_measured_percent": -1.9, "vCPU_hours": 0.016, "longest_run": "Our DFT code, PBEsol relaxation (2 atoms, 9,826 k-points, 4 steps): 5 s on 4 vCPUs (AMD EPYC)"}, {"method": "PBEsol", "program": "VASP 6.6.1", "values": {"formation energy": -0.675}, "minus_measured": {"formation energy": -0.052}, "volume_above_measured_percent": -1.8}, {"method": "revPBE", "program": "our DFT code", "values": {"formation energy": -0.641}, "minus_measured": {"formation energy": -0.018}, "volume_above_measured_percent": 3.1, "vCPU_hours": 0.017, "longest_run": "Our DFT code, revPBE relaxation (2 atoms, 8,788 k-points, 4 steps): 5 s on 4 vCPUs (AMD EPYC)"}, {"method": "RPBE", "program": "our DFT code", "values": {"formation energy": -0.637}, "minus_measured": {"formation energy": -0.014}, "volume_above_measured_percent": 3.7, "vCPU_hours": 0.017, "longest_run": "Our DFT code, RPBE relaxation (2 atoms, 8,788 k-points, 4 steps): 5 s on 4 vCPUs (AMD EPYC)"}], "GGAs with dispersion forces": [{"method": "BEEF-vdW", "program": "VASP 6.6.1", "values": {"formation energy": -0.659}, "minus_measured": {"formation energy": -0.036}, "volume_above_measured_percent": 2.1}, {"method": "optB86b-vdW", "program": "VASP 6.6.1", "values": {"formation energy": -0.661}, "minus_measured": {"formation energy": -0.038}, "volume_above_measured_percent": -0.4}, {"method": "optB88-vdW", "program": "VASP 6.6.1", "values": {"formation energy": -0.66}, "minus_measured": {"formation energy": -0.037}, "volume_above_measured_percent": 0.7}, {"method": "PBE+D3", "program": "our DFT code", "values": {"formation energy": -0.692}, "minus_measured": {"formation energy": -0.069}, "volume_above_measured_percent": -2.4, "vCPU_hours": 0.028, "longest_run": "Our DFT code, PBE+D3 relaxation (2 atoms, 9,826 k-points, 4 steps): 9 s on 4 vCPUs (AMD EPYC)"}, {"method": "rev-vdW-DF2", "program": "VASP 6.6.1", "values": {"formation energy": -0.666}, "minus_measured": {"formation energy": -0.043}, "volume_above_measured_percent": -0.2}, {"method": "revPBE+D3", "program": "our DFT code", "values": {"formation energy": -0.714}, "minus_measured": {"formation energy": -0.091}, "volume_above_measured_percent": -4.1, "vCPU_hours": 0.019, "longest_run": "Our DFT code, revPBE+D3 relaxation (2 atoms, 9,826 k-points, 4 steps): 6 s on 4 vCPUs (AMD EPYC)"}, {"method": "rVV10", "program": "VASP 6.6.1", "values": {"formation energy": -0.645}, "minus_measured": {"formation energy": -0.022}, "volume_above_measured_percent": 2.0}, {"method": "vdW-DF-cx", "program": "VASP 6.6.1", "values": {"formation energy": -0.663}, "minus_measured": {"formation energy": -0.04}, "volume_above_measured_percent": -1.1}, {"method": "vdW-DF2", "program": "VASP 6.6.1", "values": {"formation energy": -0.633}, "minus_measured": {"formation energy": -0.01}, "volume_above_measured_percent": 5.9}, {"method": "vdW-DF3-opt2", "program": "VASP 6.6.1", "values": {"formation energy": -0.669}, "minus_measured": {"formation energy": -0.046}, "volume_above_measured_percent": -0.6}, {"method": "BEEF-vdW, with its ensemble's spread", "program": "VASP 6.6.1", "relaxed_again_from": "r²SCAN", "uncertainty_of_the_calculation": {"formation energy": 0.06}, "values": {"formation energy": -0.659}, "minus_measured": {"formation energy": -0.036}}], "meta-GGAs": [{"method": "LAK", "program": "VASP 6.6.1", "values": {"formation energy": -0.603}, "minus_measured": {"formation energy": 0.02}, "volume_above_measured_percent": 1.2}, {"method": "MS2", "program": "VASP 6.6.1", "values": {"formation energy": -0.624}, "minus_measured": {"formation energy": -0.001}, "volume_above_measured_percent": -2.0}, {"method": "OFR2", "program": "VASP 6.6.1", "notes": ["In our tests this functional took one or more elements, which it isn't run on, to energies that seem too low by over 0.1 eV per atom. A compound could do the same."], "values": {"formation energy": -0.652}, "minus_measured": {"formation energy": -0.029}, "volume_above_measured_percent": -2.3}, {"method": "revTPSS", "program": "VASP 6.6.1", "notes": ["In our tests this functional took one or more elements, which it isn't run on, to energies that seem too low by over 0.1 eV per atom. A compound could do the same."], "values": {"formation energy": -0.645}, "minus_measured": {"formation energy": -0.022}, "volume_above_measured_percent": -2.1}, {"method": "r²SCAN", "program": "our DFT code", "values": {"formation energy": -0.676, "cohesive energy": 4.8}, "minus_measured": {"formation energy": -0.053, "cohesive energy": 0.24}, "volume_above_measured_percent": -1.8, "vCPU_hours": 0.11, "longest_run": "Our DFT code, r²SCAN relaxation (2 atoms, 9,826 k-points, 4 steps): 37 s on 4 vCPUs (Intel Xeon)"}, {"method": "r²SCAN", "program": "VASP 6.6.1", "values": {"formation energy": -0.678, "cohesive energy": 4.79}, "minus_measured": {"formation energy": -0.055, "cohesive energy": 0.23}, "volume_above_measured_percent": -2.1}, {"method": "r²SCAN", "program": "ABINIT 10.8.3", "values": {"formation energy": -0.671}, "minus_measured": {"formation energy": -0.048}, "volume_above_measured_percent": -1.3}, {"method": "r²SCAN+D3", "program": "our DFT code", "values": {"formation energy": -0.694}, "minus_measured": {"formation energy": -0.071}, "volume_above_measured_percent": -3.4, "vCPU_hours": 0.029, "longest_run": "Our DFT code, r²SCAN+D3 relaxation (2 atoms, 9,826 k-points, 4 steps): 8 s on 4 vCPUs (AMD EPYC)"}, {"method": "r²SCAN+D4", "program": "our DFT code", "values": {"formation energy": -0.688}, "minus_measured": {"formation energy": -0.065}, "volume_above_measured_percent": -2.8, "vCPU_hours": 0.028, "longest_run": "Our DFT code, r²SCAN+D4 relaxation (2 atoms, 9,826 k-points, 4 steps): 8 s on 4 vCPUs (AMD EPYC)"}, {"method": "r²SCAN+rVV10", "program": "our DFT code", "values": {"formation energy": -0.669, "cohesive energy": 5.0}, "minus_measured": {"formation energy": -0.046, "cohesive energy": 0.44}, "volume_above_measured_percent": -2.5, "vCPU_hours": 0.03, "longest_run": "Our DFT code, r²SCAN+rVV10 relaxation (2 atoms, 9,826 k-points, 4 steps): 9 s on 4 vCPUs (AMD EPYC)"}, {"method": "r²SCAN-L", "program": "VASP 6.6.1", "notes": ["In our tests this functional took one or more elements, which it isn't run on, to energies that seem too low by over 0.1 eV per atom. A compound could do the same."], "values": {"formation energy": -0.644}, "minus_measured": {"formation energy": -0.021}, "volume_above_measured_percent": -1.1}], "hybrid functionals": [{"method": "B3LYP", "program": "our DFT code", "values": {"formation energy": -0.746}, "minus_measured": {"formation energy": -0.123}, "volume_above_measured_percent": 1.0, "vCPU_hours": 1.7, "longest_run": "Our DFT code, B3LYP single point (2 atoms, 2,048 k-points, spin-polarised): 2.4 min on 16 vCPUs (Intel Xeon)"}, {"method": "HSE06", "program": "our DFT code", "values": {"formation energy": -0.718}, "minus_measured": {"formation energy": -0.095}, "volume_above_measured_percent": -1.6, "vCPU_hours": 0.8, "longest_run": "Our DFT code, HSE06 relaxation (2 atoms, 2,048 k-points, 4 steps): 59 s on 16 vCPUs (AMD EPYC)", "notes_on_the_results": {"notes": ["Its formation energy is from fcc Ni (space group Fm-3m, antiferromagnetic in the lowest state that our search found in HSE06, unlike the real metal) and fcc Al (space group Fm-3m)."]}}, {"method": "HSE06+D3", "program": "our DFT code", "values": {"formation energy": -0.786}, "minus_measured": {"formation energy": -0.163}, "volume_above_measured_percent": -6.0, "vCPU_hours": 0.97, "longest_run": "Our DFT code, HSE06+D3 relaxation (2 atoms, 2,048 k-points, 5 steps): 1.9 min on 16 vCPUs (AMD EPYC)"}, {"method": "HSEsol", "program": "our DFT code", "values": {"formation energy": -0.756}, "minus_measured": {"formation energy": -0.133}, "volume_above_measured_percent": -3.8, "vCPU_hours": 1.1, "longest_run": "Our DFT code, HSEsol relaxation (2 atoms, 2,048 k-points, 4 steps): 69 s on 16 vCPUs (AMD EPYC)"}, {"method": "PBE0", "program": "our DFT code", "values": {"formation energy": -0.733}, "minus_measured": {"formation energy": -0.11}, "volume_above_measured_percent": -1.6, "vCPU_hours": 2.1, "longest_run": "Our DFT code, PBE0 relaxation (2 atoms, 2,048 k-points, 4 steps): 3.6 min on 16 vCPUs (Intel Xeon)", "notes_on_the_results": {"notes": ["Its formation energy is from fcc Ni (space group Fm-3m, antiferromagnetic in the lowest state that our search found in PBE0, unlike the real metal) and fcc Al (space group Fm-3m)."]}}, {"method": "r²SCAN0", "program": "our DFT code", "values": {"formation energy": -0.675}, "minus_measured": {"formation energy": -0.052}, "volume_above_measured_percent": -3.6, "vCPU_hours": 1.2, "longest_run": "Our DFT code, r²SCAN0 relaxation (2 atoms, 2,048 k-points, 4 steps): 98 s on 16 vCPUs (AMD EPYC)", "notes_on_the_results": {"notes": ["Its formation energy is from fcc Ni (space group Fm-3m, antiferromagnetic in the lowest state that our search found in r²SCAN0, unlike the real metal) and fcc Al (space group Fm-3m)."]}}, {"method": "r²SCANh", "program": "our DFT code", "values": {"formation energy": -0.712}, "minus_measured": {"formation energy": -0.089}, "volume_above_measured_percent": -2.6, "vCPU_hours": 1.1, "longest_run": "Our DFT code, r²SCANh relaxation (2 atoms, 2,048 k-points, 4 steps): 99 s on 16 vCPUs (AMD EPYC)"}], "the RPA": [{"method": "RPA", "program": "VASP 6.6.1", "structure_from": "r²SCAN", "uncertainty_of_the_calculation": {"formation energy": 0.04, "cohesive energy": 0.31}, "notes": ["The RPA's orbitals, r²SCAN's and not PBEsol's, were chosen here partly because they matched measured energies and volumes slightly better, in tests that may have included this crystal."], "values": {"formation energy": -0.6, "cohesive energy": 4.34}, "minus_measured": {"formation energy": 0.02, "cohesive energy": -0.22}}]}, "without_a_value": [{"methods": ["PBE+U in our DFT code"], "why": "Our set-up doesn't run it: PBE+U's Hubbard U and elements' energies were fitted to oxides, and don't hold in an alloy."}, {"methods": ["SCAN in VASP"], "why": "Our set-up doesn't run it."}, {"methods": ["AFQMC on cohesion, on r²SCAN in our DFT code"], "why": "Our set-up doesn't run it: This set-up of AFQMC has no energy for a free atom of Ni."}, {"methods": ["diffusion Monte Carlo on cohesion, on r²SCAN in our DFT code"], "why": "Our set-up doesn't run it: As it's set up here, diffusion Monte Carlo takes only an insulator without moments, and this crystal isn't one."}]}